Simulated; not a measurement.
{"formula": "MnGa4", "space_group": "Im-3m", "property": "Sommerfeld coefficient", "units": {"Sommerfeld coefficient": "mJ/(mol K²)"}, "notes": ["A measured coefficient includes the enhancement of the electrons' mass by phonons and by spin fluctuations.", "A value from a ground state's bands leaves out spin–orbit coupling.", "The starting structure is a calculated one from the Materials Project, with 5 atoms in the primitive cell.", "Each ground state has the lowest of a few collinear magnetic orders, which needn't be the real crystal's.", "A method without structure_from relaxed the crystal itself. Its time sums all of its runs on this crystal, with any search of magnetic orders. A method with structure_from starts from that ground state, whose runs its time leaves out, and so does one with relaxed_again_from, which then relaxes the crystal by its own method. Runs on elements and free atoms, which many crystals share, are mostly left out too. Machines differ, so like runs' times can differ severalfold. K-points are counted before symmetry."], "measured": [{"quantity": "Sommerfeld coefficient", "value": 9.15, "conditions": "at low temperatures, by relaxation calorimetry, on several crystals glued together", "source": "Verchenko et al., arXiv:1802.03256, 2018"}], "calculated": {"the local density approximation": [{"method": "LDA's bands alone, averaged over about 0.1 eV", "program": "our DFT code", "qualified_as": {"Sommerfeld coefficient": "in its own antiferromagnetic order"}, "values": {"Sommerfeld coefficient": 4.08}, "minus_measured": {"Sommerfeld coefficient": -5.07}, "magnetic_order": "antiferromagnetic", "vCPU_hours": 0.21, "longest_run": "Our DFT code, LDA single point (10 atoms, 256 k-points, spin-polarised, light settings): 27 s on 4 vCPUs (Intel Xeon)"}], "GGAs": [{"method": "AM05's bands alone, averaged over about 0.1 eV", "program": "VASP 6.6.1", "qualified_as": {"Sommerfeld coefficient": "in its own antiferromagnetic order"}, "values": {"Sommerfeld coefficient": 3.79}, "minus_measured": {"Sommerfeld coefficient": -5.36}, "magnetic_order": "antiferromagnetic"}, {"method": "BLYP's bands alone, averaged over about 0.1 eV", "program": "our DFT code", "qualified_as": {"Sommerfeld coefficient": "in its own antiferromagnetic order"}, "values": {"Sommerfeld coefficient": 3.62}, "minus_measured": {"Sommerfeld coefficient": -5.53}, "magnetic_order": "antiferromagnetic", "vCPU_hours": 0.26, "longest_run": "Our DFT code, BLYP single point with band energies (10 atoms, 500 k-points, bands at 55 k-points, spin-polarised): 23 s on 4 vCPUs (Intel Xeon)"}, {"method": "PBE's bands alone, averaged over about 0.1 eV", "program": "our DFT code", "qualified_as": {"Sommerfeld coefficient": "in its own antiferromagnetic order"}, "values": {"Sommerfeld coefficient": 3.47}, "minus_measured": {"Sommerfeld coefficient": -5.68}, "magnetic_order": "antiferromagnetic", "vCPU_hours": 0.41, "longest_run": "Our DFT code, PBE single point (10 atoms, 500 k-points, spin-polarised): 30 s on 4 vCPUs (Intel Xeon)"}, {"method": "PBEsol's bands alone, averaged over about 0.1 eV", "program": "our DFT code", "qualified_as": {"Sommerfeld coefficient": "in its own antiferromagnetic order"}, "values": {"Sommerfeld coefficient": 3.55}, "minus_measured": {"Sommerfeld coefficient": -5.6}, "magnetic_order": "antiferromagnetic", "vCPU_hours": 0.19, "longest_run": "Our DFT code, PBEsol single point with band energies (10 atoms, 9×9×9 k-mesh, bands at 68 k-points, spin-polarised): 29 s on 4 vCPUs (Intel Xeon)"}, {"method": "revPBE's bands alone, averaged over about 0.1 eV", "program": "our DFT code", "qualified_as": {"Sommerfeld coefficient": "in its own antiferromagnetic order"}, "values": {"Sommerfeld coefficient": 3.42}, "minus_measured": {"Sommerfeld coefficient": -5.73}, "magnetic_order": "antiferromagnetic", "vCPU_hours": 0.35, "longest_run": "Our DFT code, revPBE single point (10 atoms, 500 k-points, spin-polarised): 29 s on 4 vCPUs (Intel Xeon)"}, {"method": "RPBE's bands alone, averaged over about 0.1 eV", "program": "our DFT code", "qualified_as": {"Sommerfeld coefficient": "in its own antiferromagnetic order"}, "values": {"Sommerfeld coefficient": 3.4}, "minus_measured": {"Sommerfeld coefficient": -5.75}, "magnetic_order": "antiferromagnetic", "vCPU_hours": 0.32, "longest_run": "Our DFT code, RPBE single point (10 atoms, 500 k-points, spin-polarised): 33 s on 4 vCPUs (Intel Xeon)"}], "GGAs with dispersion forces": [{"method": "BEEF-vdW's bands alone, averaged over about 0.1 eV", "program": "VASP 6.6.1", "qualified_as": {"Sommerfeld coefficient": "in its own antiferromagnetic order"}, "values": {"Sommerfeld coefficient": 3.35}, "minus_measured": {"Sommerfeld coefficient": -5.8}, "magnetic_order": "antiferromagnetic"}, {"method": "optB86b-vdW's bands alone, averaged over about 0.1 eV", "program": "VASP 6.6.1", "qualified_as": {"Sommerfeld coefficient": "in its own antiferromagnetic order"}, "values": {"Sommerfeld coefficient": 3.52}, "minus_measured": {"Sommerfeld coefficient": -5.63}, "magnetic_order": "antiferromagnetic"}, {"method": "optB88-vdW's bands alone, averaged over about 0.1 eV", "program": "VASP 6.6.1", "qualified_as": {"Sommerfeld coefficient": "in its own antiferromagnetic order"}, "values": {"Sommerfeld coefficient": 3.53}, "minus_measured": {"Sommerfeld coefficient": -5.62}, "magnetic_order": "antiferromagnetic"}, {"method": "PBE+D3's bands alone, averaged over about 0.1 eV", "program": "our DFT code", "qualified_as": {"Sommerfeld coefficient": "in its own antiferromagnetic order"}, "values": {"Sommerfeld coefficient": 3.44}, "minus_measured": {"Sommerfeld coefficient": -5.71}, "magnetic_order": "antiferromagnetic", "vCPU_hours": 0.21, "longest_run": "Our DFT code, PBE+D3 single point with band energies (10 atoms, 9×9×9 k-mesh, bands at 68 k-points, spin-polarised): 25 s on 4 vCPUs (Intel Xeon)"}, {"method": "rev-vdW-DF2's bands alone, averaged over about 0.1 eV", "program": "VASP 6.6.1", "qualified_as": {"Sommerfeld coefficient": "in its own antiferromagnetic order"}, "values": {"Sommerfeld coefficient": 3.55}, "minus_measured": {"Sommerfeld coefficient": -5.6}, "magnetic_order": "antiferromagnetic"}, {"method": "revPBE+D3's bands alone, averaged over about 0.1 eV", "program": "our DFT code", "qualified_as": {"Sommerfeld coefficient": "in its own antiferromagnetic order"}, "values": {"Sommerfeld coefficient": 3.38}, "minus_measured": {"Sommerfeld coefficient": -5.77}, "magnetic_order": "antiferromagnetic", "vCPU_hours": 0.18, "longest_run": "Our DFT code, revPBE+D3 single point (10 atoms, 256 k-points, spin-polarised, light settings): 21 s on 4 vCPUs (Intel Xeon)"}, {"method": "rVV10's bands alone, averaged over about 0.1 eV", "program": "VASP 6.6.1", "qualified_as": {"Sommerfeld coefficient": "in its own antiferromagnetic order"}, "values": {"Sommerfeld coefficient": 3.61}, "minus_measured": {"Sommerfeld coefficient": -5.54}, "magnetic_order": "antiferromagnetic"}, {"method": "vdW-DF-cx's bands alone, averaged over about 0.1 eV", "program": "VASP 6.6.1", "qualified_as": {"Sommerfeld coefficient": "in its own antiferromagnetic order"}, "values": {"Sommerfeld coefficient": 3.57}, "minus_measured": {"Sommerfeld coefficient": -5.58}, "magnetic_order": "antiferromagnetic"}, {"method": "vdW-DF2's bands alone, averaged over about 0.1 eV", "program": "VASP 6.6.1", "qualified_as": {"Sommerfeld coefficient": "in its own antiferromagnetic order"}, "values": {"Sommerfeld coefficient": 3.66}, "minus_measured": {"Sommerfeld coefficient": -5.49}, "magnetic_order": "antiferromagnetic"}, {"method": "vdW-DF3-opt2's bands alone, averaged over about 0.1 eV", "program": "VASP 6.6.1", "qualified_as": {"Sommerfeld coefficient": "in its own antiferromagnetic order"}, "values": {"Sommerfeld coefficient": 3.56}, "minus_measured": {"Sommerfeld coefficient": -5.59}, "magnetic_order": "antiferromagnetic"}], "meta-GGAs": [{"method": "LAK's bands alone, averaged over about 0.1 eV", "program": "VASP 6.6.1", "qualified_as": {"Sommerfeld coefficient": "in its own antiferromagnetic order"}, "values": {"Sommerfeld coefficient": 2.5}, "minus_measured": {"Sommerfeld coefficient": -6.65}, "magnetic_order": "antiferromagnetic"}, {"method": "MS2's bands alone, averaged over about 0.1 eV", "program": "VASP 6.6.1", "qualified_as": {"Sommerfeld coefficient": "in its own antiferromagnetic order"}, "values": {"Sommerfeld coefficient": 2.69}, "minus_measured": {"Sommerfeld coefficient": -6.46}, "magnetic_order": "antiferromagnetic"}, {"method": "revTPSS's bands alone, averaged over about 0.1 eV", "program": "VASP 6.6.1", "qualified_as": {"Sommerfeld coefficient": "in its own antiferromagnetic order"}, "values": {"Sommerfeld coefficient": 3.13}, "minus_measured": {"Sommerfeld coefficient": -6.02}, "magnetic_order": "antiferromagnetic"}, {"method": "r²SCAN's bands alone, averaged over about 0.1 eV", "program": "our DFT code", "qualified_as": {"Sommerfeld coefficient": "in its own antiferromagnetic order"}, "values": {"Sommerfeld coefficient": 2.63}, "minus_measured": {"Sommerfeld coefficient": -6.52}, "magnetic_order": "antiferromagnetic", "vCPU_hours": 0.31, "longest_run": "Our DFT code, r²SCAN single point (10 atoms, 256 k-points, spin-polarised, light settings): 21 s on 4 vCPUs (Intel Xeon)"}, {"method": "r²SCAN's bands alone, averaged over about 0.1 eV", "program": "VASP 6.6.1", "qualified_as": {"Sommerfeld coefficient": "in its own antiferromagnetic order"}, "values": {"Sommerfeld coefficient": 2.59}, "minus_measured": {"Sommerfeld coefficient": -6.56}, "magnetic_order": "antiferromagnetic"}, {"method": "r²SCAN+D3's bands alone, averaged over about 0.1 eV", "program": "our DFT code", "qualified_as": {"Sommerfeld coefficient": "in its own antiferromagnetic order"}, "values": {"Sommerfeld coefficient": 2.62}, "minus_measured": {"Sommerfeld coefficient": -6.53}, "magnetic_order": "antiferromagnetic", "vCPU_hours": 0.45, "longest_run": "Our DFT code, r²SCAN+D3 single point with band energies (10 atoms, 9×9×9 k-mesh, bands at 68 k-points, spin-polarised): 25 s on 16 vCPUs (Intel Xeon)"}, {"method": "r²SCAN+D4's bands alone, averaged over about 0.1 eV", "program": "our DFT code", "qualified_as": {"Sommerfeld coefficient": "in its own antiferromagnetic order"}, "values": {"Sommerfeld coefficient": 2.62}, "minus_measured": {"Sommerfeld coefficient": -6.53}, "magnetic_order": "antiferromagnetic", "vCPU_hours": 0.43, "longest_run": "Our DFT code, r²SCAN+D4 relaxation (10 atoms, 240 k-points, spin-polarised, 6 steps): 25 s on 16 vCPUs (Intel Xeon)"}, {"method": "r²SCAN+rVV10's bands alone, averaged over about 0.1 eV", "program": "our DFT code", "qualified_as": {"Sommerfeld coefficient": "in its own antiferromagnetic order"}, "values": {"Sommerfeld coefficient": 2.62}, "minus_measured": {"Sommerfeld coefficient": -6.53}, "magnetic_order": "antiferromagnetic", "vCPU_hours": 0.69, "longest_run": "Our DFT code, r²SCAN+rVV10 relaxation (10 atoms, 240 k-points, spin-polarised, 6 steps): 62 s on 16 vCPUs (Intel Xeon)"}, {"method": "SCAN's bands alone, averaged over about 0.1 eV", "program": "VASP 6.6.1", "qualified_as": {"Sommerfeld coefficient": "in its own antiferromagnetic order"}, "values": {"Sommerfeld coefficient": 2.66}, "minus_measured": {"Sommerfeld coefficient": -6.49}, "magnetic_order": "antiferromagnetic"}]}, "without_a_value": [{"methods": ["PBE+U in our DFT code"], "why": "Our set-up doesn't run it: PBE+U's Hubbard U and elements' energies were fitted to oxides, and don't hold in an alloy."}, {"methods": ["OFR2 in VASP"], "why": "It gave no result. The electrons did not reach self-consistency."}]}